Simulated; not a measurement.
{"formula": "Na2O2", "space_group": "P-62m", "property": "cell", "units": {"volume": "Å³ per atom", "a": "Å", "c": "Å"}, "notes": ["The measured volume is a single paper's, mostly at room temperature, and other papers' can differ from it by 1 or 2%.", "A calculated cell leaves out zero-point and thermal expansion, unless its method names them.", "The starting structure is a measured one from the Crystallography Open Database, with 12 atoms in the primitive cell.", "A method without structure_from relaxed the crystal itself. Its time sums all of its runs on this crystal, with any search of magnetic orders. A method with structure_from starts from that ground state, whose runs its time leaves out, and so does one with relaxed_again_from, which then relaxes the crystal by its own method. Runs on elements and free atoms, which many crystals share, are mostly left out too. Machines differ, so like runs' times can differ severalfold. K-points are counted before symmetry."], "measured": [{"quantity": "volume", "value": 12.48, "conditions": "at an unlisted temperature", "source": "Tallman et al., Journal of the American Chemical Society 79, 2979, 1957; COD 4124685"}, {"quantity": "a", "value": 6.22, "conditions": "at an unlisted temperature", "source": "Tallman et al., Journal of the American Chemical Society 79, 2979, 1957; COD 4124685"}, {"quantity": "c", "value": 4.47, "conditions": "at an unlisted temperature", "source": "Tallman et al., Journal of the American Chemical Society 79, 2979, 1957; COD 4124685"}], "calculated": {"learned potentials": [{"method": "MACE-MPA-0 (a learned potential that was trained on PBE), at its own relaxed structure and not DFT's", "program": "UPET 0.3.1; MACE 0.3.16; ASE 3.30", "calculation": "a look by learned potentials", "values": {"volume": 13.29}, "minus_measured": {"volume": 0.81}, "vCPU_hours": 0.38, "longest_run": "The learned potentials MACE-MPA-0, PET-MAD, PET-OMat and PET-OMATPES, relaxation in each (8 atoms): 48 s on 4 vCPUs (AMD EPYC)", "time_is_shared_with": ["PET-MAD", "PET-OMATPES", "PET-OMat"]}, {"method": "PET-MAD (a learned potential that was trained on r²SCAN), at its own relaxed structure and not DFT's", "program": "UPET 0.3.1; MACE 0.3.16; ASE 3.30", "calculation": "a look by learned potentials", "values": {"volume": 12.1}, "minus_measured": {"volume": -0.38}, "vCPU_hours": 0.38, "longest_run": "The learned potentials MACE-MPA-0, PET-MAD, PET-OMat and PET-OMATPES, relaxation in each (8 atoms): 48 s on 4 vCPUs (AMD EPYC)", "time_is_shared_with": ["PET-OMATPES", "PET-OMat", "MACE-MPA-0"]}, {"method": "PET-OMat (a learned potential that was trained on PBE), at its own relaxed structure and not DFT's", "program": "UPET 0.3.1; MACE 0.3.16; ASE 3.30", "calculation": "a look by learned potentials", "values": {"volume": 12.83}, "minus_measured": {"volume": 0.35}, "vCPU_hours": 0.38, "longest_run": "The learned potentials MACE-MPA-0, PET-MAD, PET-OMat and PET-OMATPES, relaxation in each (8 atoms): 48 s on 4 vCPUs (AMD EPYC)", "time_is_shared_with": ["PET-MAD", "PET-OMATPES", "MACE-MPA-0"]}, {"method": "PET-OMATPES (a learned potential that was trained on r²SCAN), at its own relaxed structure and not DFT's", "program": "UPET 0.3.1; MACE 0.3.16; ASE 3.30", "calculation": "a look by learned potentials", "values": {"volume": 12.03}, "minus_measured": {"volume": -0.45}, "vCPU_hours": 0.38, "longest_run": "The learned potentials MACE-MPA-0, PET-MAD, PET-OMat and PET-OMATPES, relaxation in each (8 atoms): 48 s on 4 vCPUs (AMD EPYC)", "time_is_shared_with": ["PET-MAD", "PET-OMat", "MACE-MPA-0"]}], "the local density approximation": [{"method": "LDA", "program": "our DFT code", "values": {"volume": 11.46, "a": 6.057, "c": 4.328}, "minus_measured": {"volume": -1.02, "a": -0.163, "c": -0.142}, "volume_above_measured_percent": -8.2, "vCPU_hours": 0.053, "longest_run": "Our DFT code, LDA single point with band energies (12 atoms, 96 k-points, bands at 69 k-points): 11 s on 4 vCPUs (Intel Xeon)"}], "GGAs": [{"method": "AM05", "program": "VASP 6.6.1", "values": {"volume": 12.61, "a": 6.245, "c": 4.48}, "minus_measured": {"volume": 0.13, "a": 0.025, "c": 0.01}, "volume_above_measured_percent": 1.0}, {"method": "BLYP", "program": "our DFT code", "values": {"volume": 13.04, "a": 6.303, "c": 4.547}, "minus_measured": {"volume": 0.56, "a": 0.083, "c": 0.077}, "volume_above_measured_percent": 4.5, "vCPU_hours": 0.052, "longest_run": "Our DFT code, BLYP single point (12 atoms, 80 k-points, spin-polarised): 7 s on 4 vCPUs (Intel Xeon)"}, {"method": "PBE", "program": "VASP 6.6.1", "values": {"volume": 12.84, "a": 6.282, "c": 4.509}, "minus_measured": {"volume": 0.36, "a": 0.062, "c": 0.039}, "volume_above_measured_percent": 2.9}, {"method": "PBE", "program": "our DFT code", "values": {"volume": 12.82, "a": 6.277, "c": 4.508}, "minus_measured": {"volume": 0.34, "a": 0.057, "c": 0.038}, "volume_above_measured_percent": 2.7, "vCPU_hours": 0.053, "longest_run": "Our DFT code, PBE single point (12 atoms, 80 k-points, spin-polarised): 8 s on 4 vCPUs (Intel Xeon)"}, {"method": "PBEsol", "program": "our DFT code", "values": {"volume": 12.28, "a": 6.195, "c": 4.433}, "minus_measured": {"volume": -0.2, "a": -0.025, "c": -0.037}, "volume_above_measured_percent": -1.6, "vCPU_hours": 0.048, "longest_run": "Our DFT code, PBEsol single point (12 atoms, 324 k-points): 9 s on 4 vCPUs (Intel Xeon)"}, {"method": "PBEsol", "program": "VASP 6.6.1", "values": {"volume": 12.35, "a": 6.205, "c": 4.443}, "minus_measured": {"volume": -0.13, "a": -0.015, "c": -0.027}, "volume_above_measured_percent": -1.1}, {"method": "revPBE", "program": "our DFT code", "values": {"volume": 13.51, "a": 6.382, "c": 4.598}, "minus_measured": {"volume": 1.03, "a": 0.162, "c": 0.128}, "volume_above_measured_percent": 8.3, "vCPU_hours": 0.068, "longest_run": "Our DFT code, revPBE single point with band energies (12 atoms, 80 k-points, bands at 64 k-points): 12 s on 4 vCPUs (Intel Xeon)"}, {"method": "RPBE", "program": "our DFT code", "values": {"volume": 13.65, "a": 6.402, "c": 4.615}, "minus_measured": {"volume": 1.17, "a": 0.182, "c": 0.145}, "volume_above_measured_percent": 9.4, "vCPU_hours": 0.071, "longest_run": "Our DFT code, RPBE single point (12 atoms, 288 k-points): 11 s on 4 vCPUs (Intel Xeon)"}], "GGAs with dispersion forces": [{"method": "BEEF-vdW", "program": "VASP 6.6.1", "values": {"volume": 12.99, "a": 6.296, "c": 4.54}, "minus_measured": {"volume": 0.51, "a": 0.076, "c": 0.07}, "volume_above_measured_percent": 4.1}, {"method": "optB86b-vdW", "program": "VASP 6.6.1", "values": {"volume": 12.42, "a": 6.209, "c": 4.464}, "minus_measured": {"volume": -0.06, "a": -0.011, "c": -0.006}, "volume_above_measured_percent": -0.5}, {"method": "optB88-vdW", "program": "VASP 6.6.1", "values": {"volume": 12.38, "a": 6.2, "c": 4.464}, "minus_measured": {"volume": -0.1, "a": -0.02, "c": -0.006}, "volume_above_measured_percent": -0.8}, {"method": "PBE+D3", "program": "our DFT code", "values": {"volume": 12.21, "a": 6.179, "c": 4.432}, "minus_measured": {"volume": -0.27, "a": -0.041, "c": -0.038}, "volume_above_measured_percent": -2.2, "vCPU_hours": 0.061, "longest_run": "Our DFT code, PBE+D3 single point with band energies (12 atoms, 80 k-points, bands at 69 k-points): 11 s on 4 vCPUs (Intel Xeon)"}, {"method": "rev-vdW-DF2", "program": "VASP 6.6.1", "values": {"volume": 12.46, "a": 6.216, "c": 4.467}, "minus_measured": {"volume": -0.02, "a": -0.004, "c": -0.003}, "volume_above_measured_percent": -0.2}, {"method": "revPBE+D3", "program": "our DFT code", "values": {"volume": 12.29, "a": 6.191, "c": 4.442}, "minus_measured": {"volume": -0.19, "a": -0.029, "c": -0.028}, "volume_above_measured_percent": -1.6, "vCPU_hours": 0.052, "longest_run": "Our DFT code, revPBE+D3 single point (12 atoms, 80 k-points, spin-polarised): 9 s on 4 vCPUs (Intel Xeon)"}, {"method": "rVV10", "program": "VASP 6.6.1", "values": {"volume": 12.46, "a": 6.219, "c": 4.465}, "minus_measured": {"volume": -0.02, "a": -0.001, "c": -0.005}, "volume_above_measured_percent": -0.1}, {"method": "vdW-DF-cx", "program": "VASP 6.6.1", "values": {"volume": 12.64, "a": 6.245, "c": 4.49}, "minus_measured": {"volume": 0.16, "a": 0.025, "c": 0.02}, "volume_above_measured_percent": 1.2}, {"method": "vdW-DF2", "program": "VASP 6.6.1", "values": {"volume": 12.85, "a": 6.266, "c": 4.533}, "minus_measured": {"volume": 0.37, "a": 0.046, "c": 0.063}, "volume_above_measured_percent": 2.9}, {"method": "vdW-DF3-opt2", "program": "VASP 6.6.1", "values": {"volume": 12.31, "a": 6.192, "c": 4.447}, "minus_measured": {"volume": -0.17, "a": -0.028, "c": -0.023}, "volume_above_measured_percent": -1.4}], "meta-GGAs": [{"method": "LAK", "program": "VASP 6.6.1", "values": {"volume": 11.92, "a": 6.125, "c": 4.401}, "minus_measured": {"volume": -0.56, "a": -0.095, "c": -0.069}, "volume_above_measured_percent": -4.5}, {"method": "MS2", "program": "VASP 6.6.1", "values": {"volume": 12.17, "a": 6.164, "c": 4.437}, "minus_measured": {"volume": -0.31, "a": -0.056, "c": -0.033}, "volume_above_measured_percent": -2.5}, {"method": "revTPSS", "program": "VASP 6.6.1", "values": {"volume": 12.58, "a": 6.234, "c": 4.485}, "minus_measured": {"volume": 0.1, "a": 0.014, "c": 0.015}, "volume_above_measured_percent": 0.8}, {"method": "r²SCAN", "program": "our DFT code", "values": {"volume": 12.13, "a": 6.156, "c": 4.435}, "minus_measured": {"volume": -0.35, "a": -0.064, "c": -0.035}, "volume_above_measured_percent": -2.8, "vCPU_hours": 0.066, "longest_run": "Our DFT code, r²SCAN relaxation (12 atoms, 80 k-points, 7 steps): 13 s on 4 vCPUs (Intel Xeon)"}, {"method": "r²SCAN", "program": "VASP 6.6.1", "values": {"volume": 12.04, "a": 6.141, "c": 4.424}, "minus_measured": {"volume": -0.44, "a": -0.079, "c": -0.046}, "volume_above_measured_percent": -3.5}, {"method": "r²SCAN", "program": "ABINIT 10.8.3", "values": {"volume": 12.26, "a": 6.181, "c": 4.446}, "minus_measured": {"volume": -0.22, "a": -0.039, "c": -0.024}, "volume_above_measured_percent": -1.8}, {"method": "r²SCAN+D3", "program": "our DFT code", "values": {"volume": 11.87, "a": 6.112, "c": 4.402}, "minus_measured": {"volume": -0.61, "a": -0.108, "c": -0.068}, "volume_above_measured_percent": -4.9, "vCPU_hours": 0.071, "longest_run": "Our DFT code, r²SCAN+D3 single point (12 atoms, 324 k-points): 12 s on 4 vCPUs (Intel Xeon)"}, {"method": "r²SCAN+D4", "program": "our DFT code", "values": {"volume": 12.05, "a": 6.143, "c": 4.425}, "minus_measured": {"volume": -0.43, "a": -0.077, "c": -0.045}, "volume_above_measured_percent": -3.5, "vCPU_hours": 0.06, "longest_run": "Our DFT code, r²SCAN+D4 single point (12 atoms, 324 k-points): 12 s on 4 vCPUs (Intel Xeon)"}, {"method": "r²SCAN+rVV10", "program": "our DFT code", "values": {"volume": 11.97, "a": 6.13, "c": 4.413}, "minus_measured": {"volume": -0.51, "a": -0.09, "c": -0.057}, "volume_above_measured_percent": -4.1, "vCPU_hours": 0.068, "longest_run": "Our DFT code, r²SCAN+rVV10 single point with band energies (12 atoms, 80 k-points, bands at 69 k-points): 15 s on 4 vCPUs (Intel Xeon)"}, {"method": "SCAN", "program": "VASP 6.6.1", "values": {"volume": 11.91, "a": 6.122, "c": 4.405}, "minus_measured": {"volume": -0.57, "a": -0.098, "c": -0.065}, "volume_above_measured_percent": -4.5}], "hybrid functionals": [{"method": "B3LYP", "program": "our DFT code", "values": {"volume": 12.47, "a": 6.209, "c": 4.482}, "minus_measured": {"volume": -0.01, "a": -0.011, "c": 0.012}, "volume_above_measured_percent": -0.1, "vCPU_hours": 0.27, "longest_run": "Our DFT code, B3LYP relaxation (12 atoms, 45 k-points, 5 steps): 22 s on 16 vCPUs (Intel Xeon)"}, {"method": "HSE06", "program": "our DFT code", "values": {"volume": 12.29, "a": 6.186, "c": 4.452}, "minus_measured": {"volume": -0.19, "a": -0.034, "c": -0.018}, "volume_above_measured_percent": -1.5, "vCPU_hours": 0.22, "longest_run": "Our DFT code, HSE06 relaxation (12 atoms, 45 k-points, 5 steps): 21 s on 16 vCPUs (Intel Xeon)"}, {"method": "HSE06", "program": "VASP 6.6.1", "values": {"volume": 12.35, "a": 6.197, "c": 4.457}, "minus_measured": {"volume": -0.13, "a": -0.023, "c": -0.013}, "volume_above_measured_percent": -1.0}, {"method": "HSE06+D3", "program": "our DFT code", "values": {"volume": 11.58, "a": 6.064, "c": 4.364}, "minus_measured": {"volume": -0.9, "a": -0.156, "c": -0.106}, "volume_above_measured_percent": -7.2, "vCPU_hours": 0.19, "longest_run": "Our DFT code, HSE06+D3 relaxation (12 atoms, 45 k-points, 6 steps): 13 s on 16 vCPUs (AMD EPYC)"}, {"method": "HSEsol", "program": "our DFT code", "values": {"volume": 11.9, "a": 6.121, "c": 4.403}, "minus_measured": {"volume": -0.58, "a": -0.099, "c": -0.067}, "volume_above_measured_percent": -4.6, "vCPU_hours": 0.32, "longest_run": "Our DFT code, HSEsol relaxation (12 atoms, 45 k-points, 6 steps): 38 s on 16 vCPUs (AMD EPYC)"}, {"method": "PBE0", "program": "our DFT code", "values": {"volume": 12.28, "a": 6.182, "c": 4.451}, "minus_measured": {"volume": -0.2, "a": -0.038, "c": -0.019}, "volume_above_measured_percent": -1.6, "vCPU_hours": 0.25, "longest_run": "Our DFT code, PBE0 relaxation (12 atoms, 45 k-points, 5 steps): 23 s on 16 vCPUs (Intel Xeon)"}, {"method": "r²SCAN0", "program": "our DFT code", "values": {"volume": 11.86, "a": 6.106, "c": 4.407}, "minus_measured": {"volume": -0.62, "a": -0.114, "c": -0.063}, "volume_above_measured_percent": -5.0, "vCPU_hours": 0.2, "longest_run": "Our DFT code, r²SCAN0 relaxation (12 atoms, 45 k-points, 5 steps): 15 s on 16 vCPUs (AMD EPYC)"}, {"method": "r²SCANh", "program": "our DFT code", "values": {"volume": 12.02, "a": 6.134, "c": 4.425}, "minus_measured": {"volume": -0.46, "a": -0.086, "c": -0.045}, "volume_above_measured_percent": -3.7, "vCPU_hours": 0.2, "longest_run": "Our DFT code, r²SCANh single point with band energies (12 atoms, 80 k-points, bands at 1 k-point): 15 s on 16 vCPUs (Intel Xeon)"}]}, "without_a_value": [{"methods": ["r²SCAN-L in VASP"], "why": "Our set-up doesn't run it."}, {"methods": ["OFR2 in VASP"], "why": "Our set-up doesn't run it."}]}